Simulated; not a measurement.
{"formula": "LiBr", "space_group": "Fm-3m", "property": "stiffness", "units": {"bulk modulus": "GPa", "elastic constant C₁₁": "GPa", "elastic constant C₁₂": "GPa", "elastic constant C₄₄": "GPa"}, "notes": ["Crystals usually soften as they warm, so a modulus that is measured at room temperature tends to lie below the true one at 0 K.", "The starting structure is a measured one from the Crystallography Open Database, with 2 atoms in the primitive cell.", "A method without structure_from relaxed the crystal itself. Its time sums all of its runs on this crystal, with any search of magnetic orders. A method with structure_from starts from that ground state, whose runs its time leaves out, and so does one with relaxed_again_from, which then relaxes the crystal by its own method. Runs on elements and free atoms, which many crystals share, are mostly left out too. Machines differ, so like runs' times can differ severalfold. K-points are counted before symmetry."], "measured": [{"quantity": "bulk modulus", "value": 26.3, "conditions": "at 4.2 K", "source": "quoted by Doll and Stoll, arXiv:cond-mat/9801031, 1998"}, {"quantity": "isotropic Poisson's ratio", "value": 0.256, "conditions": "at 298 K", "source": "quoted by Sanditov et al., Physics of the Solid State, 2021"}, {"quantity": "elastic constant C₁₁", "value": 39.4, "conditions": "at 300 K, on a single crystal", "source": "quoted by Belomestnykh et al., 2012"}, {"quantity": "elastic constant C₁₂", "value": 18.7, "conditions": "at 300 K, on a single crystal", "source": "quoted by Belomestnykh et al., 2012"}, {"quantity": "elastic constant C₄₄", "value": 19.3, "source": "quoted by Yazar et al., Turkish Journal of Physics, 2001"}], "calculated": {"learned potentials": [{"method": "PET-MAD, Reuss's bound at 300 K, on a structure that the potential relaxed and DFT didn't", "program": "the learned potential PET-MAD", "relaxed_again_from": "r²SCAN", "calculation": "quasi-harmonic phonons in a learned potential", "values": {"bulk modulus": 24.3}, "details": {"bulk modulus": "and 27.9 at 0 K without vibrations"}, "minus_measured": {"bulk modulus": -2.0}, "vCPU_hours": 0.046, "longest_run": "The learned potential PET-MAD, relaxation, and quasi-harmonic phonons in supercells (2-atom unit cell): 29 s on 4 vCPUs (Intel Xeon)"}, {"method": "PET-OMAD, Reuss's bound at 300 K, on a structure that the potential relaxed and DFT didn't", "program": "the learned potential PET-OMAD", "relaxed_again_from": "r²SCAN", "calculation": "quasi-harmonic phonons in a learned potential", "values": {"bulk modulus": 22.3}, "details": {"bulk modulus": "and 29.5 at 0 K without vibrations"}, "minus_measured": {"bulk modulus": -4.0}, "vCPU_hours": 0.04, "longest_run": "The learned potential PET-OMAD, relaxation, and quasi-harmonic phonons in supercells (2-atom unit cell): 27 s on 4 vCPUs (AMD EPYC)"}], "the local density approximation": [{"method": "LDA", "program": "our DFT code", "structure_from": "LDA", "calculation": "small strains", "values": {"bulk modulus": 33.3, "isotropic Poisson's ratio": 0.231, "elastic constant C₁₁": 62.0, "elastic constant C₁₂": 18.9, "elastic constant C₄₄": 22.1}, "minus_measured": {"bulk modulus": 7.0, "isotropic Poisson's ratio": -0.025, "elastic constant C₁₁": 22.6, "elastic constant C₁₂": 0.2, "elastic constant C₄₄": 2.8}, "vCPU_hours": 0.0022, "longest_run": "Our DFT code, LDA relaxation in a fixed cell for the elastic constants (2 atoms, 8×8×8 k-mesh, 1 step): 1 s on 4 vCPUs (Intel Xeon)"}], "GGAs": [{"method": "AM05", "program": "VASP 6.6.1", "structure_from": "AM05", "calculation": "small strains", "values": {"bulk modulus": 25.1, "isotropic Poisson's ratio": 0.225, "elastic constant C₁₁": 44.0, "elastic constant C₁₂": 15.6, "elastic constant C₄₄": 18.9}, "minus_measured": {"bulk modulus": -1.2, "isotropic Poisson's ratio": -0.031, "elastic constant C₁₁": 4.6, "elastic constant C₁₂": -3.1, "elastic constant C₄₄": -0.4}}, {"method": "BLYP", "program": "our DFT code", "structure_from": "BLYP", "calculation": "small strains", "values": {"bulk modulus": 22.8, "isotropic Poisson's ratio": 0.274, "elastic constant C₁₁": 31.3, "elastic constant C₁₂": 18.5, "elastic constant C₄₄": 18.5}, "minus_measured": {"bulk modulus": -3.5, "isotropic Poisson's ratio": 0.018, "elastic constant C₁₁": -8.1, "elastic constant C₁₂": -0.2, "elastic constant C₄₄": -0.8}, "vCPU_hours": 0.0033, "longest_run": "Our DFT code, BLYP relaxation in a fixed cell for the elastic constants (2 atoms, 432 k-points, 1 step): 2 s on 4 vCPUs (Intel Xeon)"}, {"method": "PBE", "program": "our DFT code", "structure_from": "PBE", "calculation": "small strains", "values": {"bulk modulus": 25.8, "isotropic Poisson's ratio": 0.242, "elastic constant C₁₁": 42.2, "elastic constant C₁₂": 17.6, "elastic constant C₄₄": 19.2}, "minus_measured": {"bulk modulus": -0.5, "isotropic Poisson's ratio": -0.014, "elastic constant C₁₁": 2.8, "elastic constant C₁₂": -1.1, "elastic constant C₄₄": -0.1}, "vCPU_hours": 0.0078, "longest_run": "Our DFT code, PBE relaxation in a fixed cell for the elastic constants (2 atoms, 432 k-points, 1 step): 5 s on 4 vCPUs (Intel Xeon)"}, {"method": "PBEsol", "program": "our DFT code", "structure_from": "PBEsol", "calculation": "small strains", "values": {"bulk modulus": 28.7, "isotropic Poisson's ratio": 0.23, "elastic constant C₁₁": 52.3, "elastic constant C₁₂": 17.0, "elastic constant C₄₄": 19.8}, "minus_measured": {"bulk modulus": 2.4, "isotropic Poisson's ratio": -0.026, "elastic constant C₁₁": 12.9, "elastic constant C₁₂": -1.7, "elastic constant C₄₄": 0.5}, "vCPU_hours": 0.0022, "longest_run": "Our DFT code, PBEsol relaxation in a fixed cell for the elastic constants (2 atoms, 432 k-points, 1 step): 1 s on 4 vCPUs (Intel Xeon)"}, {"method": "PBEsol, Reuss's bound at 300 K, on the crystal relaxed again in that", "program": "Our DFT code; the learned potential PET-OMAD; the learned potential PET-MAD; the learned potential PET-OMat", "relaxed_again_from": "r²SCAN", "calculation": "quasi-harmonic phonons", "notes": ["Learned potentials only chose its wavevectors and screened its stability."], "values": {"bulk modulus": 23.9}, "details": {"bulk modulus": "and 28.8 at 0 K without vibrations"}, "minus_measured": {"bulk modulus": -2.4}, "vCPU_hours": 0.11, "longest_run": "Our DFT code, PBEsol single point (8 atoms, 72 k-points): 3 s on 4 vCPUs (Intel Xeon)"}, {"method": "revPBE", "program": "our DFT code", "structure_from": "revPBE", "calculation": "small strains", "values": {"bulk modulus": 22.1, "isotropic Poisson's ratio": 0.248, "elastic constant C₁₁": 33.8, "elastic constant C₁₂": 16.3, "elastic constant C₄₄": 17.9}, "minus_measured": {"bulk modulus": -4.2, "isotropic Poisson's ratio": -0.008, "elastic constant C₁₁": -5.6, "elastic constant C₁₂": -2.4, "elastic constant C₄₄": -1.4}, "vCPU_hours": 0.0022, "longest_run": "Our DFT code, revPBE relaxation in a fixed cell for the elastic constants (2 atoms, 432 k-points, 1 step): 1 s on 4 vCPUs (Intel Xeon)"}, {"method": "RPBE", "program": "our DFT code", "structure_from": "RPBE", "calculation": "small strains", "values": {"bulk modulus": 22.0, "isotropic Poisson's ratio": 0.253, "elastic constant C₁₁": 32.7, "elastic constant C₁₂": 16.7, "elastic constant C₄₄": 18.0}, "minus_measured": {"bulk modulus": -4.3, "isotropic Poisson's ratio": -0.003, "elastic constant C₁₁": -6.7, "elastic constant C₁₂": -2.0, "elastic constant C₄₄": -1.3}, "vCPU_hours": 0.0022, "longest_run": "Our DFT code, RPBE relaxation in a fixed cell for the elastic constants (2 atoms, 432 k-points, 1 step): 1 s on 4 vCPUs (Intel Xeon)"}], "GGAs with dispersion forces": [{"method": "BEEF-vdW", "program": "VASP 6.6.1", "structure_from": "BEEF-vdW", "calculation": "small strains", "values": {"bulk modulus": 26.7, "isotropic Poisson's ratio": 0.239, "elastic constant C₁₁": 43.8, "elastic constant C₁₂": 18.2, "elastic constant C₄₄": 20.4}, "minus_measured": {"bulk modulus": 0.4, "isotropic Poisson's ratio": -0.017, "elastic constant C₁₁": 4.4, "elastic constant C₁₂": -0.5, "elastic constant C₄₄": 1.1}}, {"method": "optB86b-vdW", "program": "VASP 6.6.1", "structure_from": "optB86b-vdW", "calculation": "small strains", "values": {"bulk modulus": 28.2, "isotropic Poisson's ratio": 0.223, "elastic constant C₁₁": 51.3, "elastic constant C₁₂": 16.7, "elastic constant C₄₄": 20.5}, "minus_measured": {"bulk modulus": 1.9, "isotropic Poisson's ratio": -0.033, "elastic constant C₁₁": 11.9, "elastic constant C₁₂": -2.0, "elastic constant C₄₄": 1.2}}, {"method": "optB88-vdW", "program": "VASP 6.6.1", "structure_from": "optB88-vdW", "calculation": "small strains", "values": {"bulk modulus": 28.2, "isotropic Poisson's ratio": 0.231, "elastic constant C₁₁": 49.2, "elastic constant C₁₂": 17.8, "elastic constant C₄₄": 20.7}, "minus_measured": {"bulk modulus": 1.9, "isotropic Poisson's ratio": -0.025, "elastic constant C₁₁": 9.8, "elastic constant C₁₂": -0.9, "elastic constant C₄₄": 1.4}}, {"method": "PBE+D3", "program": "our DFT code", "structure_from": "PBE+D3", "calculation": "small strains", "values": {"bulk modulus": 30.9, "isotropic Poisson's ratio": 0.222, "elastic constant C₁₁": 57.4, "elastic constant C₁₂": 17.7, "elastic constant C₄₄": 22.1}, "minus_measured": {"bulk modulus": 4.6, "isotropic Poisson's ratio": -0.034, "elastic constant C₁₁": 18.0, "elastic constant C₁₂": -1.0, "elastic constant C₄₄": 2.8}, "vCPU_hours": 0.0067, "longest_run": "Our DFT code, PBE+D3 relaxation in a fixed cell for the elastic constants (2 atoms, 8×8×8 k-mesh, 1 step): 4 s on 4 vCPUs (Intel Xeon)"}, {"method": "rev-vdW-DF2", "program": "VASP 6.6.1", "structure_from": "rev-vdW-DF2", "calculation": "small strains", "values": {"bulk modulus": 27.7, "isotropic Poisson's ratio": 0.225, "elastic constant C₁₁": 49.5, "elastic constant C₁₂": 16.7, "elastic constant C₄₄": 20.3}, "minus_measured": {"bulk modulus": 1.4, "isotropic Poisson's ratio": -0.031, "elastic constant C₁₁": 10.1, "elastic constant C₁₂": -2.0, "elastic constant C₄₄": 1.0}}, {"method": "revPBE+D3", "program": "our DFT code", "structure_from": "revPBE+D3", "calculation": "small strains", "values": {"bulk modulus": 32.3, "isotropic Poisson's ratio": 0.205, "elastic constant C₁₁": 64.4, "elastic constant C₁₂": 16.3, "elastic constant C₄₄": 23.5}, "minus_measured": {"bulk modulus": 6.0, "isotropic Poisson's ratio": -0.051, "elastic constant C₁₁": 25.0, "elastic constant C₁₂": -2.4, "elastic constant C₄₄": 4.2}, "vCPU_hours": 0.0033, "longest_run": "Our DFT code, revPBE+D3 relaxation in a fixed cell for the elastic constants (2 atoms, 8×8×8 k-mesh, 1 step): 2 s on 4 vCPUs (Intel Xeon)"}, {"method": "rVV10", "program": "VASP 6.6.1", "structure_from": "rVV10", "calculation": "small strains", "values": {"bulk modulus": 29.1, "isotropic Poisson's ratio": 0.246, "elastic constant C₁₁": 48.9, "elastic constant C₁₂": 19.2, "elastic constant C₄₄": 20.0}, "minus_measured": {"bulk modulus": 2.8, "isotropic Poisson's ratio": -0.01, "elastic constant C₁₁": 9.5, "elastic constant C₁₂": 0.5, "elastic constant C₄₄": 0.7}}, {"method": "vdW-DF-cx", "program": "VASP 6.6.1", "structure_from": "vdW-DF-cx", "calculation": "small strains", "values": {"bulk modulus": 28.5, "isotropic Poisson's ratio": 0.222, "elastic constant C₁₁": 53.8, "elastic constant C₁₂": 15.9, "elastic constant C₄₄": 19.9}, "minus_measured": {"bulk modulus": 2.2, "isotropic Poisson's ratio": -0.034, "elastic constant C₁₁": 14.4, "elastic constant C₁₂": -2.8, "elastic constant C₄₄": 0.6}}, {"method": "vdW-DF2", "program": "VASP 6.6.1", "structure_from": "vdW-DF2", "calculation": "small strains", "values": {"bulk modulus": 25.6, "isotropic Poisson's ratio": 0.259, "elastic constant C₁₁": 38.3, "elastic constant C₁₂": 19.3, "elastic constant C₄₄": 19.8}, "minus_measured": {"bulk modulus": -0.7, "isotropic Poisson's ratio": 0.003, "elastic constant C₁₁": -1.1, "elastic constant C₁₂": 0.6, "elastic constant C₄₄": 0.5}}, {"method": "vdW-DF3-opt2", "program": "VASP 6.6.1", "structure_from": "vdW-DF3-opt2", "calculation": "small strains", "values": {"bulk modulus": 29.0, "isotropic Poisson's ratio": 0.225, "elastic constant C₁₁": 52.6, "elastic constant C₁₂": 17.2, "elastic constant C₄₄": 20.9}, "minus_measured": {"bulk modulus": 2.7, "isotropic Poisson's ratio": -0.031, "elastic constant C₁₁": 13.2, "elastic constant C₁₂": -1.5, "elastic constant C₄₄": 1.6}}], "meta-GGAs": [{"method": "LAK", "program": "VASP 6.6.1", "relaxed_again_from": "LAK", "calculation": "small strains", "values": {"bulk modulus": 27.7, "isotropic Poisson's ratio": 0.245, "elastic constant C₁₁": 43.4, "elastic constant C₁₂": 19.8, "elastic constant C₄₄": 21.6}, "minus_measured": {"bulk modulus": 1.4, "isotropic Poisson's ratio": -0.011, "elastic constant C₁₁": 4.0, "elastic constant C₁₂": 1.1, "elastic constant C₄₄": 2.3}, "notes_on_the_results": {"notes": ["VASP left the PAW compensation charge out of the functional (LNOAUGXC), except in each run's rough start in PBEsol."]}}, {"method": "MS2", "program": "VASP 6.6.1", "relaxed_again_from": "MS2", "calculation": "small strains", "values": {"bulk modulus": 29.3, "isotropic Poisson's ratio": 0.233, "elastic constant C₁₁": 49.6, "elastic constant C₁₂": 19.1, "elastic constant C₄₄": 22.1}, "minus_measured": {"bulk modulus": 3.0, "isotropic Poisson's ratio": -0.023, "elastic constant C₁₁": 10.2, "elastic constant C₁₂": 0.4, "elastic constant C₄₄": 2.8}, "notes_on_the_results": {"notes": ["VASP left the PAW compensation charge out of the functional (LNOAUGXC), except in each run's rough start in PBEsol."]}}, {"method": "r²SCAN", "program": "our DFT code", "structure_from": "r²SCAN", "calculation": "small strains", "values": {"bulk modulus": 27.9, "isotropic Poisson's ratio": 0.228, "elastic constant C₁₁": 48.0, "elastic constant C₁₂": 17.8, "elastic constant C₄₄": 21.2}, "minus_measured": {"bulk modulus": 1.6, "isotropic Poisson's ratio": -0.028, "elastic constant C₁₁": 8.6, "elastic constant C₁₂": -0.9, "elastic constant C₄₄": 1.9}, "vCPU_hours": 0.0078, "longest_run": "Our DFT code, r²SCAN relaxation in a fixed cell for the elastic constants (2 atoms, 432 k-points, 1 step): 5 s on 4 vCPUs (Intel Xeon Platinum 8175M)"}, {"method": "r²SCAN", "program": "VASP 6.6.1", "relaxed_again_from": "r²SCAN", "calculation": "small strains", "values": {"bulk modulus": 27.9, "isotropic Poisson's ratio": 0.227, "elastic constant C₁₁": 48.1, "elastic constant C₁₂": 17.8, "elastic constant C₄₄": 21.4}, "minus_measured": {"bulk modulus": 1.6, "isotropic Poisson's ratio": -0.029, "elastic constant C₁₁": 8.7, "elastic constant C₁₂": -0.9, "elastic constant C₄₄": 2.1}, "notes_on_the_results": {"notes": ["VASP left the PAW compensation charge out of the functional (LNOAUGXC), except in each run's rough start in PBEsol."]}}, {"method": "r²SCAN+D3", "program": "our DFT code", "structure_from": "r²SCAN+D3", "calculation": "small strains", "values": {"bulk modulus": 30.2, "isotropic Poisson's ratio": 0.22, "elastic constant C₁₁": 54.7, "elastic constant C₁₂": 17.9, "elastic constant C₄₄": 22.6}, "minus_measured": {"bulk modulus": 3.9, "isotropic Poisson's ratio": -0.036, "elastic constant C₁₁": 15.3, "elastic constant C₁₂": -0.8, "elastic constant C₄₄": 3.3}, "vCPU_hours": 0.0067, "longest_run": "Our DFT code, r²SCAN+D3 relaxation in a fixed cell for the elastic constants (2 atoms, 432 k-points, 1 step): 4 s on 4 vCPUs (Intel Xeon)"}, {"method": "r²SCAN+D4", "program": "our DFT code", "structure_from": "r²SCAN+D4", "calculation": "small strains", "values": {"bulk modulus": 28.9, "isotropic Poisson's ratio": 0.225, "elastic constant C₁₁": 50.9, "elastic constant C₁₂": 17.9, "elastic constant C₄₄": 21.8}, "minus_measured": {"bulk modulus": 2.6, "isotropic Poisson's ratio": -0.031, "elastic constant C₁₁": 11.5, "elastic constant C₁₂": -0.8, "elastic constant C₄₄": 2.5}, "vCPU_hours": 0.0089, "longest_run": "Our DFT code, r²SCAN+D4 relaxation in a fixed cell for the elastic constants (2 atoms, 432 k-points, 1 step): 3 s on 4 vCPUs (Intel Xeon)"}, {"method": "r²SCAN+rVV10", "program": "our DFT code", "structure_from": "r²SCAN+rVV10", "calculation": "small strains", "values": {"bulk modulus": 30.0, "isotropic Poisson's ratio": 0.224, "elastic constant C₁₁": 53.8, "elastic constant C₁₂": 18.0, "elastic constant C₄₄": 22.1}, "minus_measured": {"bulk modulus": 3.7, "isotropic Poisson's ratio": -0.032, "elastic constant C₁₁": 14.4, "elastic constant C₁₂": -0.7, "elastic constant C₄₄": 2.8}, "vCPU_hours": 0.011, "longest_run": "Our DFT code, r²SCAN+rVV10 relaxation in a fixed cell for the elastic constants (2 atoms, 432 k-points, 1 step): 7 s on 4 vCPUs (Intel Xeon)"}, {"method": "r²SCAN, Reuss's bound at 300 K", "program": "Our DFT code; the learned potential PET-OMAD; the learned potential PET-MAD; the learned potential PET-OMat", "structure_from": "r²SCAN", "calculation": "quasi-harmonic phonons", "notes": ["Learned potentials only chose its wavevectors and screened its stability."], "values": {"bulk modulus": 22.8}, "details": {"bulk modulus": "and 27.9 at 0 K without vibrations"}, "minus_measured": {"bulk modulus": -3.5}, "vCPU_hours": 0.18, "longest_run": "Our DFT code, r²SCAN single point (8 atoms, 60 k-points): 14 s on 4 vCPUs (Intel Xeon)"}, {"method": "SCAN", "program": "VASP 6.6.1", "structure_from": "SCAN", "calculation": "small strains", "values": {"bulk modulus": 29.2, "isotropic Poisson's ratio": 0.221, "elastic constant C₁₁": 52.3, "elastic constant C₁₂": 17.7, "elastic constant C₄₄": 22.0}, "minus_measured": {"bulk modulus": 2.9, "isotropic Poisson's ratio": -0.035, "elastic constant C₁₁": 12.9, "elastic constant C₁₂": -1.0, "elastic constant C₄₄": 2.7}}], "hybrid functionals": [{"method": "B3LYP", "program": "our DFT code", "structure_from": "B3LYP", "calculation": "small strains in a hybrid", "notes": ["Our DFT code strained the relaxed crystal in B3LYP. Its stresses are corrected for a coarse k-mesh by runs of r²SCAN."], "values": {"bulk modulus": 24.3, "isotropic Poisson's ratio": 0.263, "elastic constant C₁₁": 34.8, "elastic constant C₁₂": 19.0, "elastic constant C₄₄": 19.8}, "minus_measured": {"bulk modulus": -2.0, "isotropic Poisson's ratio": 0.007, "elastic constant C₁₁": -4.6, "elastic constant C₁₂": 0.3, "elastic constant C₄₄": 0.5}, "vCPU_hours": 0.042, "longest_run": "Our DFT code, r²SCAN relaxation in a fixed cell for the elastic constants (2 atoms, 432 k-points, 1 step): 4 s on 4 vCPUs (AMD EPYC)"}, {"method": "HSE06", "program": "our DFT code", "structure_from": "HSE06", "calculation": "small strains in HSE06", "notes": ["Our DFT code strained the relaxed crystal in HSE06. Its stresses are corrected for a coarse k-mesh by runs of r²SCAN."], "values": {"bulk modulus": 26.6, "isotropic Poisson's ratio": 0.235, "elastic constant C₁₁": 44.0, "elastic constant C₁₂": 17.9, "elastic constant C₄₄": 20.5}, "minus_measured": {"bulk modulus": 0.3, "isotropic Poisson's ratio": -0.021, "elastic constant C₁₁": 4.6, "elastic constant C₁₂": -0.8, "elastic constant C₄₄": 1.2}, "vCPU_hours": 0.03, "longest_run": "Our DFT code, r²SCAN single point for the elastic constants (2 atoms, 432 k-points): 3 s on 4 vCPUs (Intel Xeon)"}, {"method": "HSE06+D3", "program": "our DFT code", "structure_from": "HSE06+D3", "calculation": "small strains in HSE06", "notes": ["Our DFT code strained the relaxed crystal in HSE06+D3. Its stresses are corrected for a coarse k-mesh by runs of r²SCAN+rVV10."], "values": {"bulk modulus": 32.0, "isotropic Poisson's ratio": 0.212, "elastic constant C₁₁": 60.4, "elastic constant C₁₂": 17.8, "elastic constant C₄₄": 23.9}, "minus_measured": {"bulk modulus": 5.7, "isotropic Poisson's ratio": -0.044, "elastic constant C₁₁": 21.0, "elastic constant C₁₂": -0.9, "elastic constant C₄₄": 4.6}, "vCPU_hours": 0.033, "longest_run": "Our DFT code, r²SCAN+rVV10 relaxation in a fixed cell for the elastic constants (2 atoms, 8×8×8 k-mesh, 1 step): 3 s on 4 vCPUs (Intel Xeon)"}, {"method": "HSEsol", "program": "our DFT code", "structure_from": "HSEsol", "calculation": "small strains in a hybrid", "notes": ["Our DFT code strained the relaxed crystal in HSEsol. Its stresses are corrected for a coarse k-mesh by runs of r²SCAN."], "values": {"bulk modulus": 29.1, "isotropic Poisson's ratio": 0.228, "elastic constant C₁₁": 51.8, "elastic constant C₁₂": 17.7, "elastic constant C₄₄": 21.0}, "minus_measured": {"bulk modulus": 2.8, "isotropic Poisson's ratio": -0.028, "elastic constant C₁₁": 12.4, "elastic constant C₁₂": -1.0, "elastic constant C₄₄": 1.7}, "vCPU_hours": 0.042, "longest_run": "Our DFT code, r²SCAN relaxation in a fixed cell for the elastic constants (2 atoms, 432 k-points, 1 step): 4 s on 4 vCPUs (AMD EPYC)"}, {"method": "PBE0", "program": "our DFT code", "structure_from": "PBE0", "calculation": "small strains in a hybrid", "notes": ["Our DFT code strained the relaxed crystal in PBE0. Its stresses are corrected for a coarse k-mesh by runs of r²SCAN."], "values": {"bulk modulus": 26.8, "isotropic Poisson's ratio": 0.234, "elastic constant C₁₁": 44.6, "elastic constant C₁₂": 17.8, "elastic constant C₄₄": 20.5}, "minus_measured": {"bulk modulus": 0.5, "isotropic Poisson's ratio": -0.022, "elastic constant C₁₁": 5.2, "elastic constant C₁₂": -0.9, "elastic constant C₄₄": 1.2}, "vCPU_hours": 0.034, "longest_run": "Our DFT code, PBE0 relaxation in a fixed cell for the elastic constants (2 atoms, 4×4×4 k-mesh, 1 step): 3 s on 16 vCPUs (AMD EPYC)"}, {"method": "r²SCAN0", "program": "our DFT code", "structure_from": "r²SCAN0", "calculation": "small strains in a hybrid", "notes": ["Our DFT code strained the relaxed crystal in r²SCAN0. Its stresses are corrected for a coarse k-mesh by runs of r²SCAN."], "values": {"bulk modulus": 28.2, "isotropic Poisson's ratio": 0.226, "elastic constant C₁₁": 48.6, "elastic constant C₁₂": 17.9, "elastic constant C₄₄": 21.7}, "minus_measured": {"bulk modulus": 1.9, "isotropic Poisson's ratio": -0.03, "elastic constant C₁₁": 9.2, "elastic constant C₁₂": -0.8, "elastic constant C₄₄": 2.4}, "vCPU_hours": 0.052, "longest_run": "Our DFT code, r²SCAN0 relaxation in a fixed cell for the elastic constants (2 atoms, 4×4×4 k-mesh, 1 step): 5 s on 16 vCPUs (AMD EPYC)"}, {"method": "r²SCANh", "program": "our DFT code", "structure_from": "r²SCANh", "calculation": "small strains in a hybrid", "notes": ["Our DFT code strained the relaxed crystal in r²SCANh. Its stresses are corrected for a coarse k-mesh by runs of r²SCAN."], "values": {"bulk modulus": 27.6, "isotropic Poisson's ratio": 0.227, "elastic constant C₁₁": 47.4, "elastic constant C₁₂": 17.7, "elastic constant C₄₄": 21.3}, "minus_measured": {"bulk modulus": 1.3, "isotropic Poisson's ratio": -0.029, "elastic constant C₁₁": 8.0, "elastic constant C₁₂": -1.0, "elastic constant C₄₄": 2.0}, "vCPU_hours": 0.079, "longest_run": "Our DFT code, r²SCANh relaxation in a fixed cell for the elastic constants (2 atoms, 4×4×4 k-mesh, 1 step): 8 s on 16 vCPUs (AMD EPYC)"}], "the RPA": [{"method": "RPA", "program": "VASP 6.6.1; our DFT code", "structure_from": "r²SCAN", "calculation": "the RPA on the bulk modulus", "uncertainty_of_the_calculation": {"bulk modulus": 1.7}, "values": {"bulk modulus": 29.7}, "minus_measured": {"bulk modulus": 3.4}}], "quantum Monte Carlo and coupled clusters": [{"method": "AFQMC, under hydrostatic pressure", "program": "Our DFT code; VASP 6.6.1", "structure_from": "r²SCAN", "calculation": "AFQMC on the volume", "qualified_as": {"bulk modulus": "in a supercell of 8 atoms, carried to the infinite crystal by the RPA"}, "uncertainty_of_the_calculation": {"bulk modulus": 3.0}, "notes": ["Our DFT code calculated the energy by auxiliary-field quantum Monte Carlo (AFQMC) at 18.62, 20.58 and 22.74 Å³ per atom, in a supercell of 8 atoms at one k-point, with a basis made from PBEsol's orbitals. VASP carried it to the infinite crystal by the random-phase approximation (RPA) on Hartree–Fock orbitals."], "values": {"bulk modulus": 27.9}, "minus_measured": {"bulk modulus": 1.6}}]}, "without_a_value": [{"methods": ["quasi-harmonic phonons in a learned potential (potential: PET-OMat), on r²SCAN in our DFT code"], "why": "It ran, and gave no value of this that we count."}, {"methods": ["small strains, on revTPSS in VASP"], "why": "Our set-up doesn't run it: It has no ground state to start from."}, {"methods": ["small strains, on OFR2 in VASP"], "why": "Our set-up doesn't run it: It has no ground state to start from."}]}